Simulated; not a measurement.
{"formula": "Ni3Sn4", "space_group": "C2/m", "property": "cell", "units": {"volume": "Å³ per atom", "a": "Å", "b": "Å", "c": "Å", "β": "degrees"}, "notes": ["The measured volume is a single paper's, mostly at room temperature, and other papers' can differ from it by 1 or 2%.", "A calculated cell leaves out zero-point and thermal expansion, unless its method names them.", "The starting structure is a measured one from the Crystallography Open Database, with 7 atoms in the primitive cell.", "The measured cell has been carried to the calculated one's setting, which needn't be its paper's.", "A method without structure_from relaxed the crystal itself. Its time sums all of its runs on this crystal, with any search of magnetic orders. A method with structure_from starts from that ground state, whose runs its time leaves out, and so does one with relaxed_again_from, which then relaxes the crystal by its own method. Runs on elements and free atoms, which many crystals share, are mostly left out too. Machines differ, so like runs' times can differ severalfold. K-points are counted before symmetry."], "measured": [{"quantity": "volume", "value": 17.86, "conditions": "at an unlisted temperature", "source": "Jeitschko and Jaberg, Acta Crystallographica B 38, 598, 1982; COD 2106093"}, {"quantity": "a", "value": 12.214, "conditions": "at an unlisted temperature", "source": "Jeitschko and Jaberg, Acta Crystallographica B 38, 598, 1982; COD 2106093"}, {"quantity": "b", "value": 4.06, "conditions": "at an unlisted temperature", "source": "Jeitschko and Jaberg, Acta Crystallographica B 38, 598, 1982; COD 2106093"}, {"quantity": "c", "value": 5.219, "conditions": "at an unlisted temperature", "source": "Jeitschko and Jaberg, Acta Crystallographica B 38, 598, 1982; COD 2106093"}, {"quantity": "β", "value": 105, "conditions": "at an unlisted temperature", "source": "Jeitschko and Jaberg, Acta Crystallographica B 38, 598, 1982; COD 2106093"}], "calculated": {"the local density approximation": [{"method": "LDA", "program": "our DFT code", "values": {"volume": 16.96, "a": 12.008, "b": 3.984, "c": 5.141, "β": 105.14}, "minus_measured": {"volume": -0.9, "a": -0.206, "b": -0.076, "c": -0.078, "β": 0.14}, "volume_above_measured_percent": -5.0, "vCPU_hours": 0.18, "longest_run": "Our DFT code, LDA single point (7 atoms, 800 k-points): 20 s on 4 vCPUs (Intel Xeon)"}], "GGAs": [{"method": "AM05", "program": "VASP 6.6.1", "values": {"volume": 17.4, "a": 12.079, "b": 4.036, "c": 5.184, "β": 105.49}, "minus_measured": {"volume": -0.46, "a": -0.135, "b": -0.024, "c": -0.035, "β": 0.49}, "volume_above_measured_percent": -2.6}, {"method": "BLYP", "program": "our DFT code", "values": {"volume": 19.71, "a": 12.667, "b": 4.156, "c": 5.396, "β": 103.73}, "minus_measured": {"volume": 1.85, "a": 0.453, "b": 0.096, "c": 0.177, "β": -1.27}, "volume_above_measured_percent": 10.4, "vCPU_hours": 0.13, "longest_run": "Our DFT code, BLYP single point (7 atoms, 720 k-points): 19 s on 4 vCPUs (Intel Xeon)"}, {"method": "PBE", "program": "our DFT code", "values": {"volume": 18.34, "a": 12.306, "b": 4.099, "c": 5.272, "β": 105.06}, "minus_measured": {"volume": 0.48, "a": 0.092, "b": 0.039, "c": 0.053, "β": 0.06}, "volume_above_measured_percent": 2.7, "vCPU_hours": 0.2, "longest_run": "Our DFT code, PBE single point (7 atoms, 768 k-points): 22 s on 4 vCPUs (Intel Xeon)"}, {"method": "PBEsol", "program": "our DFT code", "values": {"volume": 17.46, "a": 12.113, "b": 4.034, "c": 5.187, "β": 105.27}, "minus_measured": {"volume": -0.4, "a": -0.101, "b": -0.026, "c": -0.032, "β": 0.27}, "volume_above_measured_percent": -2.2, "vCPU_hours": 0.14, "longest_run": "Our DFT code, PBEsol single point (7 atoms, 768 k-points): 20 s on 4 vCPUs (Intel Xeon)"}, {"method": "revPBE", "program": "our DFT code", "values": {"volume": 18.71, "a": 12.383, "b": 4.127, "c": 5.308, "β": 105.04}, "minus_measured": {"volume": 0.85, "a": 0.169, "b": 0.067, "c": 0.089, "β": 0.04}, "volume_above_measured_percent": 4.8, "vCPU_hours": 0.15, "longest_run": "Our DFT code, revPBE single point (7 atoms, 768 k-points): 21 s on 4 vCPUs (Intel Xeon)"}, {"method": "RPBE", "program": "our DFT code", "values": {"volume": 18.86, "a": 12.414, "b": 4.138, "c": 5.321, "β": 105.03}, "minus_measured": {"volume": 1.0, "a": 0.2, "b": 0.078, "c": 0.102, "β": 0.03}, "volume_above_measured_percent": 5.6, "vCPU_hours": 0.14, "longest_run": "Our DFT code, RPBE single point (7 atoms, 768 k-points): 23 s on 4 vCPUs (Intel Xeon)"}], "GGAs with dispersion forces": [{"method": "BEEF-vdW", "program": "VASP 6.6.1", "values": {"volume": 18.72, "a": 12.388, "b": 4.133, "c": 5.305, "β": 105.25}, "minus_measured": {"volume": 0.86, "a": 0.174, "b": 0.073, "c": 0.086, "β": 0.25}, "volume_above_measured_percent": 4.8}, {"method": "optB86b-vdW", "program": "VASP 6.6.1", "values": {"volume": 17.9, "a": 12.206, "b": 4.062, "c": 5.237, "β": 105.11}, "minus_measured": {"volume": 0.04, "a": -0.008, "b": 0.002, "c": 0.018, "β": 0.11}, "volume_above_measured_percent": 0.3}, {"method": "optB88-vdW", "program": "VASP 6.6.1", "values": {"volume": 18.37, "a": 12.337, "b": 4.082, "c": 5.278, "β": 104.62}, "minus_measured": {"volume": 0.51, "a": 0.123, "b": 0.022, "c": 0.059, "β": -0.38}, "volume_above_measured_percent": 2.9}, {"method": "PBE+D3", "program": "our DFT code", "values": {"volume": 17.68, "a": 12.152, "b": 4.048, "c": 5.216, "β": 105.29}, "minus_measured": {"volume": -0.18, "a": -0.062, "b": -0.012, "c": -0.003, "β": 0.29}, "volume_above_measured_percent": -1.0, "vCPU_hours": 0.13, "longest_run": "Our DFT code, PBE+D3 single point (7 atoms, 768 k-points): 20 s on 4 vCPUs (Intel Xeon)"}, {"method": "rev-vdW-DF2", "program": "VASP 6.6.1", "values": {"volume": 18.02, "a": 12.251, "b": 4.063, "c": 5.244, "β": 104.89}, "minus_measured": {"volume": 0.16, "a": 0.037, "b": 0.003, "c": 0.025, "β": -0.11}, "volume_above_measured_percent": 0.9}, {"method": "revPBE+D3", "program": "our DFT code", "caution": "Some of these results are doubtful; see the notes after them.", "values": {"volume": 17.43, "a": 12.096, "b": 4.028, "c": 5.197, "β": 105.47}, "minus_measured": {"volume": -0.43, "a": -0.118, "b": -0.032, "c": -0.022, "β": 0.47}, "volume_above_measured_percent": -2.4, "vCPU_hours": 0.14, "longest_run": "Our DFT code, revPBE+D3 single point (7 atoms, 768 k-points): 20 s on 4 vCPUs (Intel Xeon)", "notes_on_the_results": {"notes": ["D3's coefficients change steeply with this crystal's size, which may have given it a false cell, energy, modulus or magnetic order."]}}, {"method": "rVV10", "program": "VASP 6.6.1", "values": {"volume": 18.82, "a": 12.409, "b": 4.138, "c": 5.314, "β": 105.07}, "minus_measured": {"volume": 0.96, "a": 0.195, "b": 0.078, "c": 0.095, "β": 0.07}, "volume_above_measured_percent": 5.4}, {"method": "vdW-DF-cx", "program": "VASP 6.6.1", "values": {"volume": 17.6, "a": 12.136, "b": 4.041, "c": 5.207, "β": 105.26}, "minus_measured": {"volume": -0.26, "a": -0.078, "b": -0.019, "c": -0.012, "β": 0.26}, "volume_above_measured_percent": -1.4}, {"method": "vdW-DF2", "program": "VASP 6.6.1", "values": {"volume": 20.6, "a": 12.886, "b": 4.185, "c": 5.5, "β": 103.46}, "minus_measured": {"volume": 2.74, "a": 0.672, "b": 0.125, "c": 0.281, "β": -1.54}, "volume_above_measured_percent": 15.4}, {"method": "vdW-DF3-opt2", "program": "VASP 6.6.1", "values": {"volume": 17.94, "a": 12.234, "b": 4.057, "c": 5.237, "β": 104.89}, "minus_measured": {"volume": 0.08, "a": 0.02, "b": -0.003, "c": 0.018, "β": -0.11}, "volume_above_measured_percent": 0.5}], "meta-GGAs": [{"method": "LAK", "program": "VASP 6.6.1", "values": {"volume": 18.81, "a": 12.413, "b": 4.153, "c": 5.292, "β": 105.14}, "minus_measured": {"volume": 0.95, "a": 0.199, "b": 0.093, "c": 0.073, "β": 0.14}, "volume_above_measured_percent": 5.4}, {"method": "MS2", "program": "VASP 6.6.1", "values": {"volume": 17.81, "a": 12.155, "b": 4.07, "c": 5.234, "β": 105.64}, "minus_measured": {"volume": -0.05, "a": -0.059, "b": 0.01, "c": 0.015, "β": 0.64}, "volume_above_measured_percent": -0.3}, {"method": "OFR2", "program": "VASP 6.6.1", "values": {"volume": 17.49, "a": 12.094, "b": 4.04, "c": 5.191, "β": 105.15}, "minus_measured": {"volume": -0.37, "a": -0.12, "b": -0.02, "c": -0.028, "β": 0.15}, "volume_above_measured_percent": -2.1}, {"method": "r²SCAN", "program": "our DFT code", "values": {"volume": 17.74, "a": 12.181, "b": 4.06, "c": 5.2, "β": 105.09}, "minus_measured": {"volume": -0.12, "a": -0.033, "b": 0.0, "c": -0.019, "β": 0.09}, "volume_above_measured_percent": -0.7, "vCPU_hours": 0.25, "longest_run": "Our DFT code, r²SCAN single point (7 atoms, 280 k-points, spin-polarised, light settings): 36 s on 4 vCPUs (Intel Xeon)"}, {"method": "r²SCAN", "program": "VASP 6.6.1", "values": {"volume": 17.75, "a": 12.161, "b": 4.064, "c": 5.209, "β": 105.2}, "minus_measured": {"volume": -0.11, "a": -0.053, "b": 0.004, "c": -0.01, "β": 0.2}, "volume_above_measured_percent": -0.6}, {"method": "r²SCAN+D3", "program": "our DFT code", "values": {"volume": 17.45, "a": 12.117, "b": 4.035, "c": 5.175, "β": 105.16}, "minus_measured": {"volume": -0.41, "a": -0.097, "b": -0.025, "c": -0.044, "β": 0.16}, "volume_above_measured_percent": -2.3, "vCPU_hours": 0.16, "longest_run": "Our DFT code, r²SCAN+D3 single point (7 atoms, 280 k-points, spin-polarised, light settings): 15 s on 4 vCPUs (Intel Xeon)"}, {"method": "r²SCAN+D4", "program": "our DFT code", "values": {"volume": 17.55, "a": 12.144, "b": 4.043, "c": 5.183, "β": 105.1}, "minus_measured": {"volume": -0.31, "a": -0.07, "b": -0.017, "c": -0.036, "β": 0.1}, "volume_above_measured_percent": -1.7, "vCPU_hours": 0.18, "longest_run": "Our DFT code, r²SCAN+D4 single point (7 atoms, 280 k-points, spin-polarised, light settings): 17 s on 4 vCPUs (Intel Xeon)"}, {"method": "r²SCAN+rVV10", "program": "our DFT code", "values": {"volume": 17.51, "a": 12.13, "b": 4.041, "c": 5.182, "β": 105.19}, "minus_measured": {"volume": -0.35, "a": -0.084, "b": -0.019, "c": -0.037, "β": 0.19}, "volume_above_measured_percent": -1.9, "vCPU_hours": 0.37, "longest_run": "Our DFT code, r²SCAN+rVV10 single point with band energies (7 atoms, 392 k-points, bands at 540 k-points): 40 s on 16 vCPUs (Intel Xeon)"}], "hybrid functionals": [{"method": "B3LYP", "program": "our DFT code", "values": {"volume": 18.64, "a": 12.505, "b": 4.041, "c": 5.321, "β": 103.99}, "minus_measured": {"volume": 0.78, "a": 0.291, "b": -0.019, "c": 0.102, "β": -1.01}, "volume_above_measured_percent": 4.4, "vCPU_hours": 4.5, "longest_run": "Our DFT code, B3LYP relaxation (7 atoms, 100 k-points, 10 steps): 8.5 min on 16 vCPUs (AMD EPYC)"}, {"method": "HSE06", "program": "our DFT code", "values": {"volume": 17.56, "a": 12.233, "b": 3.97, "c": 5.235, "β": 104.73}, "minus_measured": {"volume": -0.3, "a": 0.019, "b": -0.09, "c": 0.016, "β": -0.27}, "volume_above_measured_percent": -1.6, "vCPU_hours": 3.5, "longest_run": "Our DFT code, HSE06 relaxation (7 atoms, 100 k-points, 8 steps): 5.3 min on 16 vCPUs (AMD EPYC)"}, {"method": "HSE06+D3", "program": "our DFT code", "values": {"volume": 16.77, "a": 12.044, "b": 3.906, "c": 5.166, "β": 105}, "minus_measured": {"volume": -1.09, "a": -0.17, "b": -0.154, "c": -0.053, "β": 0.0}, "volume_above_measured_percent": -6.1, "vCPU_hours": 2.4, "longest_run": "Our DFT code, HSE06+D3 relaxation (7 atoms, 100 k-points, 8 steps): 4.5 min on 16 vCPUs (AMD EPYC)"}, {"method": "HSEsol", "program": "our DFT code", "values": {"volume": 17.03, "a": 12.105, "b": 3.932, "c": 5.183, "β": 104.84}, "minus_measured": {"volume": -0.83, "a": -0.109, "b": -0.128, "c": -0.036, "β": -0.16}, "volume_above_measured_percent": -4.6, "vCPU_hours": 2.3, "longest_run": "Our DFT code, HSEsol relaxation (7 atoms, 100 k-points, 8 steps): 4.3 min on 16 vCPUs (AMD EPYC)"}, {"method": "PBE0", "program": "our DFT code", "values": {"volume": 17.52, "a": 12.165, "b": 4.004, "c": 5.216, "β": 105.05}, "minus_measured": {"volume": -0.34, "a": -0.049, "b": -0.056, "c": -0.003, "β": 0.05}, "volume_above_measured_percent": -1.9, "vCPU_hours": 5.5, "longest_run": "Our DFT code, PBE0 single point (7 atoms, 100 k-points, spin-polarised): 7.1 min on 16 vCPUs (Intel Xeon)"}, {"method": "r²SCAN0", "program": "our DFT code", "values": {"volume": 17.22, "a": 12.086, "b": 3.985, "c": 5.185, "β": 105.09}, "minus_measured": {"volume": -0.64, "a": -0.128, "b": -0.075, "c": -0.034, "β": 0.09}, "volume_above_measured_percent": -3.6, "vCPU_hours": 3.0, "longest_run": "Our DFT code, r²SCAN0 relaxation (7 atoms, 100 k-points, 5 steps): 4.2 min on 16 vCPUs (Intel Xeon)"}, {"method": "r²SCANh", "program": "our DFT code", "values": {"volume": 17.5, "a": 12.138, "b": 4.012, "c": 5.213, "β": 105.15}, "minus_measured": {"volume": -0.36, "a": -0.076, "b": -0.048, "c": -0.006, "β": 0.15}, "volume_above_measured_percent": -2.0, "vCPU_hours": 2.5, "longest_run": "Our DFT code, r²SCANh relaxation (7 atoms, 100 k-points, 5 steps): 4.8 min on 16 vCPUs (Intel Xeon)"}]}, "without_a_value": [{"methods": ["SCAN in VASP"], "why": "Our set-up doesn't run it."}, {"methods": ["PBE+U in our DFT code"], "why": "Our set-up doesn't run it: PBE+U's Hubbard U and elements' energies were fitted to oxides, and don't hold in an alloy."}, {"methods": ["revTPSS in VASP"], "why": "Our set-up doesn't run it."}]}